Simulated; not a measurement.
{"formula": "BiSCl", "space_group": "Pnma", "property": "formation and cohesive energy", "units": {"formation energy": "eV per atom", "cohesive energy": "eV per atom"}, "notes": ["A measured enthalpy of formation is usually for about 298 K, and from the elements in their standard states. It includes zero-point motion and the heat that the compound and its elements take up from 0 K, which a calculated formation energy leaves out.", "The measured volume is a single paper's, mostly at room temperature, and other papers' can differ from it by 1 or 2%.", "The starting structure is a measured one from the Crystallography Open Database, with 12 atoms in the primitive cell.", "A method without structure_from relaxed the crystal itself. Its time sums all of its runs on this crystal, with any search of magnetic orders. A method with structure_from starts from that ground state, whose runs its time leaves out, and so does one with relaxed_again_from, which then relaxes the crystal by its own method. Runs on elements and free atoms, which many crystals share, are mostly left out too. Machines differ, so like runs' times can differ severalfold. K-points are counted before symmetry."], "caution": "Some of these results are doubtful; see the notes after them.", "measured": [{"quantity": "enthalpy of formation", "value": -0.717, "conditions": "give or take 0.023, at 298 K, from decomposition pressures, taken here to be of the form with space group Pnma", "source": "Oppermann and Petasch, Zeitschrift für Naturforschung, 2003"}, {"quantity": "cohesive energy", "value": 2.81, "conditions": "as an enthalpy, which we made from the first enthalpy of formation above and the elements' measured enthalpies of atomisation at 298 K", "source": "for the elements, Li, A Compendium of Geochemistry, 2000, Table I-2, mostly from the NBS tables of 1982; Cox et al., CODATA Key Values for Thermodynamics, 1989", "remark": "Vibrations, and the free atoms' spin–orbit coupling, usually put such a value below the cohesive energy that is calculated without them, most of all with light or with heavy elements."}], "calculated": {"the local density approximation": [{"method": "LDA", "program": "our DFT code", "notes": ["Its PAW files were made for PBE, and in tests two programs' LDA formation energies typically differed by 0.01 eV per atom, and by 0.02 in oxides."], "values": {"formation energy": -0.774}, "minus_measured": {"formation energy": -0.057}, "volume_above_measured_percent": -6.7, "vCPU_hours": 0.062, "longest_run": "Our DFT code, LDA relaxation (12 atoms, 36 k-points, 10 steps): 11 s on 4 vCPUs (AMD EPYC)"}], "GGAs": [{"method": "BLYP", "program": "our DFT code", "caution": "Some of these results are doubtful; see the notes after them.", "values": {"formation energy": -0.66}, "minus_measured": {"formation energy": 0.057}, "volume_above_measured_percent": 42.4, "vCPU_hours": 0.082, "longest_run": "Our DFT code, BLYP relaxation (12 atoms, 36 k-points, 13 steps): 22 s on 4 vCPUs (AMD EPYC)"}, {"method": "PBE", "program": "VASP 6.6.1", "caution": "Some of these results are doubtful; see the notes after them.", "values": {"formation energy": -0.669}, "minus_measured": {"formation energy": 0.048}, "volume_above_measured_percent": 16.6}, {"method": "PBE", "program": "our DFT code", "caution": "Some of these results are doubtful; see the notes after them.", "values": {"formation energy": -0.68}, "minus_measured": {"formation energy": 0.037}, "volume_above_measured_percent": 16.2, "vCPU_hours": 0.098, "longest_run": "Our DFT code, PBE relaxation (12 atoms, 36 k-points, 16 steps): 23 s on 4 vCPUs (AMD EPYC)"}, {"method": "PBEsol", "program": "our DFT code", "values": {"formation energy": -0.703}, "minus_measured": {"formation energy": 0.014}, "volume_above_measured_percent": -1.2, "vCPU_hours": 0.071, "longest_run": "Our DFT code, PBEsol relaxation (12 atoms, 36 k-points, 10 steps): 13 s on 4 vCPUs (AMD EPYC)"}, {"method": "PBEsol", "program": "VASP 6.6.1", "values": {"formation energy": -0.692}, "minus_measured": {"formation energy": 0.025}, "volume_above_measured_percent": -1.0}, {"method": "revPBE", "program": "our DFT code", "caution": "Some of these results are doubtful; see the notes after them.", "values": {"formation energy": -0.63}, "minus_measured": {"formation energy": 0.087}, "volume_above_measured_percent": 42.5, "vCPU_hours": 0.13, "longest_run": "Our DFT code, revPBE relaxation (12 atoms, 36 k-points, 13 steps): 23 s on 4 vCPUs (AMD EPYC)"}, {"method": "RPBE", "program": "our DFT code", "caution": "Some of these results are doubtful; see the notes after them.", "values": {"formation energy": -0.641}, "minus_measured": {"formation energy": 0.076}, "volume_above_measured_percent": 47.9, "vCPU_hours": 0.099, "longest_run": "Our DFT code, RPBE relaxation (12 atoms, 36 k-points, 16 steps): 31 s on 4 vCPUs (AMD EPYC)"}], "GGAs with dispersion forces": [{"method": "BEEF-vdW", "program": "VASP 6.6.1", "values": {"formation energy": -0.744}, "minus_measured": {"formation energy": -0.027}, "volume_above_measured_percent": 14.9}, {"method": "optB86b-vdW", "program": "VASP 6.6.1", "values": {"formation energy": -0.787}, "minus_measured": {"formation energy": -0.07}, "volume_above_measured_percent": -0.4}, {"method": "optB88-vdW", "program": "VASP 6.6.1", "values": {"formation energy": -0.803}, "minus_measured": {"formation energy": -0.086}, "volume_above_measured_percent": 1.7}, {"method": "PBE+D3", "program": "our DFT code", "values": {"formation energy": -0.763}, "minus_measured": {"formation energy": -0.046}, "volume_above_measured_percent": -1.8, "vCPU_hours": 0.096, "longest_run": "Our DFT code, PBE+D3 relaxation (12 atoms, 36 k-points, 10 steps): 13 s on 4 vCPUs (AMD EPYC)"}, {"method": "rev-vdW-DF2", "program": "VASP 6.6.1", "values": {"formation energy": -0.767}, "minus_measured": {"formation energy": -0.05}, "volume_above_measured_percent": 0.2}, {"method": "revPBE+D3", "program": "our DFT code", "values": {"formation energy": -0.791}, "minus_measured": {"formation energy": -0.074}, "volume_above_measured_percent": -4.6, "vCPU_hours": 0.067, "longest_run": "Our DFT code, revPBE+D3 relaxation (12 atoms, 36 k-points, 10 steps): 13 s on 4 vCPUs (AMD EPYC)"}, {"method": "rVV10", "program": "VASP 6.6.1", "values": {"formation energy": -0.785}, "minus_measured": {"formation energy": -0.068}, "volume_above_measured_percent": 2.3}, {"method": "vdW-DF-cx", "program": "VASP 6.6.1", "values": {"formation energy": -0.763}, "minus_measured": {"formation energy": -0.046}, "volume_above_measured_percent": -2.2}, {"method": "vdW-DF2", "program": "VASP 6.6.1", "values": {"formation energy": -0.795}, "minus_measured": {"formation energy": -0.078}, "volume_above_measured_percent": 13.3}, {"method": "vdW-DF3-opt2", "program": "VASP 6.6.1", "values": {"formation energy": -0.782}, "minus_measured": {"formation energy": -0.065}, "volume_above_measured_percent": -1.0}], "meta-GGAs": [{"method": "LAK", "program": "VASP 6.6.1", "values": {"formation energy": -0.815}, "minus_measured": {"formation energy": -0.098}, "volume_above_measured_percent": 8.5}, {"method": "MS2", "program": "VASP 6.6.1", "values": {"formation energy": -0.697}, "minus_measured": {"formation energy": 0.02}, "volume_above_measured_percent": 5.1}, {"method": "revTPSS", "program": "VASP 6.6.1", "notes": ["In our tests this functional took one or more elements, which it isn't run on, to energies that seem too low by over 0.1 eV per atom. A compound could do the same."], "values": {"formation energy": -0.702}, "minus_measured": {"formation energy": 0.015}, "volume_above_measured_percent": 4.2}, {"method": "r²SCAN", "program": "our DFT code", "values": {"formation energy": -0.783, "cohesive energy": 2.96}, "minus_measured": {"formation energy": -0.066, "cohesive energy": 0.15}, "volume_above_measured_percent": 5.7, "vCPU_hours": 0.15, "longest_run": "Our DFT code, r²SCAN relaxation (12 atoms, 120 k-points, 2 steps): 18 s on 16 vCPUs (Intel Xeon)"}, {"method": "r²SCAN", "program": "VASP 6.6.1", "values": {"formation energy": -0.779, "cohesive energy": 2.94}, "minus_measured": {"formation energy": -0.062, "cohesive energy": 0.13}, "volume_above_measured_percent": 5.1}, {"method": "r²SCAN", "program": "ABINIT 10.8.3", "values": {"formation energy": -0.784}, "minus_measured": {"formation energy": -0.067}, "volume_above_measured_percent": 4.8}, {"method": "r²SCAN+D3", "program": "our DFT code", "values": {"formation energy": -0.823}, "minus_measured": {"formation energy": -0.106}, "volume_above_measured_percent": 0.1, "vCPU_hours": 0.15, "longest_run": "Our DFT code, r²SCAN+D3 relaxation (12 atoms, 36 k-points, 11 steps): 18 s on 4 vCPUs (AMD EPYC)"}, {"method": "r²SCAN+D4", "program": "our DFT code", "values": {"formation energy": -0.82}, "minus_measured": {"formation energy": -0.103}, "volume_above_measured_percent": 1.2, "vCPU_hours": 0.15, "longest_run": "Our DFT code, r²SCAN+D4 relaxation (12 atoms, 36 k-points, 10 steps): 16 s on 4 vCPUs (AMD EPYC)"}, {"method": "r²SCAN+rVV10", "program": "our DFT code", "values": {"formation energy": -0.831, "cohesive energy": 3.14}, "minus_measured": {"formation energy": -0.114, "cohesive energy": 0.33}, "volume_above_measured_percent": -0.3, "vCPU_hours": 0.2, "longest_run": "Our DFT code, r²SCAN+rVV10 relaxation (12 atoms, 36 k-points, 9 steps): 18 s on 16 vCPUs (Intel Xeon)"}, {"method": "r²SCAN-L", "program": "VASP 6.6.1", "notes": ["In our tests this functional took one or more elements, which it isn't run on, to energies that seem too low by over 0.1 eV per atom. A compound could do the same."], "values": {"formation energy": -0.798}, "minus_measured": {"formation energy": -0.081}, "volume_above_measured_percent": 4.9}, {"method": "SCAN", "program": "VASP 6.6.1", "values": {"formation energy": -0.677}, "minus_measured": {"formation energy": 0.04}, "volume_above_measured_percent": 2.2}, {"method": "r²SCAN+rVV10, corrected for spin–orbit coupling", "program": "our DFT code", "structure_from": "r²SCAN+rVV10", "spin_orbit_shift_from": {"formation energy": "r²SCAN+rVV10+SOC in our DFT code"}, "values": {"formation energy": -0.724}, "minus_measured": {"formation energy": -0.007}, "vCPU_hours": 0.11, "longest_run": "Our DFT code, r²SCAN+rVV10+SOC single point with band energies (12 atoms, 24 k-points, with a search for the band edges over many further k-points): 15 s on 16 vCPUs (Intel Xeon)"}, {"method": "r²SCAN, corrected for spin–orbit coupling", "program": "our DFT code", "structure_from": "r²SCAN", "spin_orbit_shift_from": {"formation energy": "r²SCAN+SOC in our DFT code"}, "values": {"formation energy": -0.674}, "minus_measured": {"formation energy": 0.043}, "vCPU_hours": 0.12, "longest_run": "Our DFT code, r²SCAN+SOC single point with band energies (12 atoms, 24 k-points, bands at 14 k-points): 15 s on 16 vCPUs (Intel Xeon)"}], "hybrid functionals": [{"method": "B3LYP", "program": "our DFT code", "caution": "Some of these results are doubtful; see the notes after them.", "values": {"formation energy": -0.678}, "minus_measured": {"formation energy": 0.039}, "volume_above_measured_percent": 32.5, "vCPU_hours": 0.71, "longest_run": "Our DFT code, B3LYP relaxation (12 atoms, 20 k-points, 12 steps): 64 s on 16 vCPUs (AMD EPYC)"}, {"method": "HSE06", "program": "our DFT code", "values": {"formation energy": -0.682}, "minus_measured": {"formation energy": 0.035}, "volume_above_measured_percent": 12.0, "vCPU_hours": 0.97, "longest_run": "Our DFT code, HSE06 relaxation (12 atoms, 20 k-points, 10 steps): 96 s on 16 vCPUs (Intel Xeon)"}, {"method": "HSE06", "program": "VASP 6.6.1", "values": {"formation energy": -0.669}, "minus_measured": {"formation energy": 0.048}, "volume_above_measured_percent": 9.8}, {"method": "HSE06+D3", "program": "our DFT code", "values": {"formation energy": -0.761}, "minus_measured": {"formation energy": -0.044}, "volume_above_measured_percent": -5.1, "vCPU_hours": 0.66, "longest_run": "Our DFT code, HSE06+D3 relaxation (12 atoms, 20 k-points, 8 steps): 60 s on 16 vCPUs (Intel Xeon)"}, {"method": "HSEsol", "program": "our DFT code", "values": {"formation energy": -0.702}, "minus_measured": {"formation energy": 0.015}, "volume_above_measured_percent": 0.2, "vCPU_hours": 1.4, "longest_run": "Our DFT code, HSEsol relaxation (12 atoms, 20 k-points, 9 steps): 3.4 min on 16 vCPUs (AMD EPYC)"}, {"method": "PBE0", "program": "our DFT code", "caution": "Some of these results are doubtful; see the notes after them.", "values": {"formation energy": -0.691}, "minus_measured": {"formation energy": 0.026}, "volume_above_measured_percent": 11.4, "vCPU_hours": 0.7, "longest_run": "Our DFT code, PBE0 relaxation (12 atoms, 20 k-points, 10 steps): 56 s on 16 vCPUs (AMD EPYC)"}, {"method": "r²SCAN0", "program": "our DFT code", "values": {"formation energy": -0.75}, "minus_measured": {"formation energy": -0.033}, "volume_above_measured_percent": 5.0, "vCPU_hours": 0.75, "longest_run": "Our DFT code, r²SCAN0 relaxation (12 atoms, 20 k-points, 6 steps): 1.8 min on 16 vCPUs (Intel Xeon)"}, {"method": "r²SCANh", "program": "our DFT code", "values": {"formation energy": -0.77}, "minus_measured": {"formation energy": -0.053}, "volume_above_measured_percent": 5.4, "vCPU_hours": 0.52, "longest_run": "Our DFT code, r²SCANh single point with band energies (12 atoms, 32 k-points, bands at 2 k-points): 49 s on 16 vCPUs (AMD EPYC)"}, {"method": "HSE06, corrected for spin–orbit coupling", "program": "our DFT code", "structure_from": "HSE06", "spin_orbit_shift_from": {"formation energy": "r²SCAN+SOC in our DFT code"}, "caution": "Some of these results are doubtful; see the notes after them.", "values": {"formation energy": -0.572}, "minus_measured": {"formation energy": 0.145}, "vCPU_hours": 0.31, "longest_run": "Our DFT code, HSE06+SOC single point (12 atoms, 18 k-points): 43 s on 16 vCPUs (AMD EPYC)"}]}, "without_a_value": [{"methods": ["AM05 in VASP"], "why": "It ran, and gave no value of this that we count. Its report says: Elemental S couldn't be calculated in AM05, so there is no formation energy."}, {"methods": ["OFR2 in VASP"], "why": "Our set-up doesn't run it."}], "notes_on_the_results": {"notes_on_several_methods": [{"methods": ["BLYP", "PBE", "revPBE", "RPBE", "B3LYP", "HSE06 in our DFT code", "PBE0", "HSE06, corrected for spin–orbit coupling"], "note": "Its relaxation moved far from the starting structure, so its bonding may differ from the real crystal's."}, {"methods": ["BLYP", "revPBE", "RPBE", "B3LYP"], "note": "Its layers, chains or molecules are all but unbound in this functional, so its volume probably depends on where the relaxation stopped."}]}}